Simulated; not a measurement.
{"formula": "UAl3", "space_group": "Pm-3m", "property": "formation and cohesive energy", "units": {"formation energy": "eV per atom", "cohesive energy": "eV per atom"}, "notes": ["A measured enthalpy of formation is usually for about 298 K, and from the elements in their standard states. It includes zero-point motion and the heat that the compound and its elements take up from 0 K, which a calculated formation energy leaves out.", "The starting structure is a calculated one from the Materials Project, with 4 atoms in the primitive cell.", "Each ground state has the lowest of a few collinear magnetic orders, which needn't be the real crystal's.", "A method without structure_from relaxed the crystal itself. Its time sums all of its runs on this crystal, with any search of magnetic orders. A method with structure_from starts from that ground state, whose runs its time leaves out, and so does one with relaxed_again_from, which then relaxes the crystal by its own method. Runs on elements and free atoms, which many crystals share, are mostly left out too. Machines differ, so like runs' times can differ severalfold. K-points are counted before symmetry."], "measured": [{"quantity": "enthalpy of formation", "value": -0.273, "conditions": "give or take 0.024, at 293 K, by solution calorimetry, taken here to be of the form with space group Pm-3m", "source": "Ivanov et al., The Soviet Journal of Atomic Energy, 1958"}, {"quantity": "cohesive energy", "value": 4.22, "conditions": "as an enthalpy, which we made from the first enthalpy of formation above and the elements' measured enthalpies of atomisation at 298 K", "source": "for the elements, Cox et al., CODATA Key Values for Thermodynamics, 1989", "remark": "Vibrations, and the free atoms' spin–orbit coupling, usually put such a value below the cohesive energy that is calculated without them, most of all with light or with heavy elements."}], "calculated": {"learned potentials": [{"method": "MACE-MPA-0 (a learned potential that was trained on PBE), at its own relaxed structure and not DFT's", "program": "UPET 0.3.1; MACE 0.3.16; ASE 3.30", "values": {"formation energy": -0.117}, "minus_measured": {"formation energy": 0.156}, "vCPU_hours": 0.5, "longest_run": "The learned potentials MACE-MPA-0, PET-OMat and PET-OMATPES, relaxation in each (18 atoms): 55 s on 4 vCPUs (AMD EPYC)", "time_is_shared_with": ["PET-OMATPES", "PET-OMat"]}, {"method": "PET-OMat (a learned potential that was trained on PBE), at its own relaxed structure and not DFT's", "program": "UPET 0.3.1; MACE 0.3.16; ASE 3.30", "values": {"formation energy": -0.137}, "minus_measured": {"formation energy": 0.136}, "vCPU_hours": 0.5, "longest_run": "The learned potentials MACE-MPA-0, PET-OMat and PET-OMATPES, relaxation in each (18 atoms): 55 s on 4 vCPUs (AMD EPYC)", "time_is_shared_with": ["PET-OMATPES", "MACE-MPA-0"]}, {"method": "PET-OMATPES (a learned potential that was trained on r²SCAN), at its own relaxed structure and not DFT's", "program": "UPET 0.3.1; MACE 0.3.16; ASE 3.30", "values": {"formation energy": -0.249}, "minus_measured": {"formation energy": 0.024}, "vCPU_hours": 0.5, "longest_run": "The learned potentials MACE-MPA-0, PET-OMat and PET-OMATPES, relaxation in each (18 atoms): 55 s on 4 vCPUs (AMD EPYC)", "time_is_shared_with": ["PET-OMat", "MACE-MPA-0"]}], "the local density approximation": [{"method": "LDA", "program": "our DFT code", "notes": ["Its PAW files were made for PBE, and in tests two programs' LDA formation energies typically differed by 0.01 eV per atom, and by 0.02 in oxides."], "values": {"formation energy": -0.016}, "minus_measured": {"formation energy": 0.257}, "magnetic_order": "antiferromagnetic", "vCPU_hours": 0.22, "longest_run": "Our DFT code, LDA relaxation (4 atoms, 2,916 k-points, spin-polarised, 4 steps): 41 s on 4 vCPUs (Intel Xeon)"}], "GGAs": [{"method": "AM05", "program": "VASP 6.6.1", "values": {"formation energy": -0.038}, "minus_measured": {"formation energy": 0.235}, "magnetic_order": "antiferromagnetic"}, {"method": "BLYP", "program": "our DFT code", "values": {"formation energy": -0.259}, "minus_measured": {"formation energy": 0.014}, "magnetic_order": "antiferromagnetic", "vCPU_hours": 0.2, "longest_run": "Our DFT code, BLYP single point (8 atoms, 8×8×8 k-mesh, spin-polarised): 30 s on 4 vCPUs (Intel Xeon)"}, {"method": "PBE", "program": "VASP 6.6.1", "values": {"formation energy": -0.157}, "minus_measured": {"formation energy": 0.116}, "magnetic_order": "antiferromagnetic"}, {"method": "PBE", "program": "our DFT code", "values": {"formation energy": -0.146}, "minus_measured": {"formation energy": 0.127}, "magnetic_order": "antiferromagnetic", "vCPU_hours": 0.21, "longest_run": "Our DFT code, PBE relaxation (8 atoms, 8×8×8 k-mesh, spin-polarised, 4 steps): 43 s on 4 vCPUs (Intel Xeon)"}, {"method": "PBEsol", "program": "our DFT code", "values": {"formation energy": -0.053}, "minus_measured": {"formation energy": 0.22}, "magnetic_order": "antiferromagnetic", "vCPU_hours": 0.25, "longest_run": "Our DFT code, PBEsol relaxation (4 atoms, 2,916 k-points, spin-polarised, 4 steps): 35 s on 4 vCPUs (AMD EPYC)"}, {"method": "PBEsol", "program": "VASP 6.6.1", "values": {"formation energy": -0.061}, "minus_measured": {"formation energy": 0.212}, "magnetic_order": "antiferromagnetic"}, {"method": "revPBE", "program": "our DFT code", "values": {"formation energy": -0.169}, "minus_measured": {"formation energy": 0.104}, "magnetic_order": "antiferromagnetic", "vCPU_hours": 0.2, "longest_run": "Our DFT code, revPBE single point (8 atoms, 8×8×8 k-mesh, spin-polarised): 27 s on 4 vCPUs (Intel Xeon)"}, {"method": "RPBE", "program": "our DFT code", "values": {"formation energy": -0.179}, "minus_measured": {"formation energy": 0.094}, "magnetic_order": "antiferromagnetic", "vCPU_hours": 0.24, "longest_run": "Our DFT code, RPBE single point (8 atoms, 8×8×8 k-mesh, spin-polarised): 28 s on 4 vCPUs (Intel Xeon)"}], "GGAs with dispersion forces": [{"method": "BEEF-vdW", "program": "VASP 6.6.1", "values": {"formation energy": -0.234}, "minus_measured": {"formation energy": 0.039}, "magnetic_order": "antiferromagnetic"}, {"method": "optB86b-vdW", "program": "VASP 6.6.1", "values": {"formation energy": -0.128}, "minus_measured": {"formation energy": 0.145}, "magnetic_order": "antiferromagnetic"}, {"method": "optB88-vdW", "program": "VASP 6.6.1", "values": {"formation energy": -0.19}, "minus_measured": {"formation energy": 0.083}, "magnetic_order": "antiferromagnetic"}, {"method": "PBE+D3", "program": "our DFT code", "values": {"formation energy": -0.083}, "minus_measured": {"formation energy": 0.19}, "magnetic_order": "antiferromagnetic", "vCPU_hours": 0.16, "longest_run": "Our DFT code, PBE+D3 relaxation (4 atoms, 2,916 k-points, spin-polarised, 2 steps): 28 s on 4 vCPUs (Intel Xeon)"}, {"method": "rev-vdW-DF2", "program": "VASP 6.6.1", "values": {"formation energy": -0.134}, "minus_measured": {"formation energy": 0.139}, "magnetic_order": "antiferromagnetic"}, {"method": "revPBE+D3", "program": "our DFT code", "values": {"formation energy": -0.058}, "minus_measured": {"formation energy": 0.215}, "magnetic_order": "antiferromagnetic", "vCPU_hours": 0.17, "longest_run": "Our DFT code, revPBE+D3 relaxation (4 atoms, 2,916 k-points, spin-polarised, 4 steps): 40 s on 4 vCPUs (Intel Xeon)"}, {"method": "rVV10", "program": "VASP 6.6.1", "values": {"formation energy": -0.24}, "minus_measured": {"formation energy": 0.033}, "magnetic_order": "antiferromagnetic"}, {"method": "vdW-DF-cx", "program": "VASP 6.6.1", "values": {"formation energy": -0.089}, "minus_measured": {"formation energy": 0.184}, "magnetic_order": "antiferromagnetic"}, {"method": "vdW-DF2", "program": "VASP 6.6.1", "values": {"formation energy": -0.37}, "minus_measured": {"formation energy": -0.097}, "magnetic_order": "antiferromagnetic"}, {"method": "vdW-DF3-opt2", "program": "VASP 6.6.1", "values": {"formation energy": -0.128}, "minus_measured": {"formation energy": 0.145}, "magnetic_order": "antiferromagnetic"}, {"method": "BEEF-vdW, with its ensemble's spread", "program": "VASP 6.6.1", "relaxed_again_from": "r²SCAN", "magnetic_order_of_its_ground_state": "antiferromagnetic", "uncertainty_of_the_calculation": {"formation energy": 0.16}, "values": {"formation energy": -0.234}, "minus_measured": {"formation energy": 0.039}}], "meta-GGAs": [{"method": "LAK", "program": "VASP 6.6.1", "values": {"formation energy": -0.359}, "minus_measured": {"formation energy": -0.086}, "magnetic_order": "antiferromagnetic", "notes_on_the_results": {"notes": ["Its formation energy is from distorted γ-U (space group Fmmm, antiferromagnetic in LAK, unlike the real metal; LAK puts this form 40 meV per atom lower than α-U) and fcc Al (space group Fm-3m)."]}}, {"method": "MS2", "program": "VASP 6.6.1", "notes": ["In our tests on magnetic metals, MS2's runs in VASP on one structure settled in states up to 0.17 eV per atom apart."], "values": {"formation energy": -0.097}, "minus_measured": {"formation energy": 0.176}, "magnetic_order": "antiferromagnetic"}, {"method": "revTPSS", "program": "VASP 6.6.1", "notes": ["In our tests this functional took one or more elements, which it isn't run on, to energies that seem too low by over 0.1 eV per atom. A compound could do the same."], "values": {"formation energy": -0.115}, "minus_measured": {"formation energy": 0.158}, "magnetic_order": "antiferromagnetic"}, {"method": "r²SCAN", "program": "our DFT code", "values": {"formation energy": -0.284, "cohesive energy": 4.34}, "minus_measured": {"formation energy": -0.011, "cohesive energy": 0.12}, "magnetic_order": "antiferromagnetic", "vCPU_hours": 0.32, "longest_run": "Our DFT code, r²SCAN single point (8 atoms, 8×8×8 k-mesh, spin-polarised): 44 s on 4 vCPUs (Intel Xeon)"}, {"method": "r²SCAN", "program": "VASP 6.6.1", "values": {"formation energy": -0.299, "cohesive energy": 4.38}, "minus_measured": {"formation energy": -0.026, "cohesive energy": 0.16}, "magnetic_order": "antiferromagnetic"}, {"method": "r²SCAN+D3", "program": "our DFT code", "values": {"formation energy": -0.248}, "minus_measured": {"formation energy": 0.025}, "magnetic_order": "antiferromagnetic", "vCPU_hours": 0.25, "longest_run": "Our DFT code, r²SCAN+D3 single point (8 atoms, 8×8×8 k-mesh, spin-polarised): 41 s on 4 vCPUs (Intel Xeon)"}, {"method": "r²SCAN+D4", "program": "our DFT code", "values": {"formation energy": -0.265}, "minus_measured": {"formation energy": 0.008}, "magnetic_order": "antiferromagnetic", "vCPU_hours": 0.25, "longest_run": "Our DFT code, r²SCAN+D4 single point (8 atoms, 8×8×8 k-mesh, spin-polarised): 44 s on 4 vCPUs (Intel Xeon)"}, {"method": "r²SCAN+rVV10", "program": "our DFT code", "values": {"formation energy": -0.248, "cohesive energy": 4.56}, "minus_measured": {"formation energy": 0.025, "cohesive energy": 0.34}, "magnetic_order": "antiferromagnetic", "vCPU_hours": 0.39, "longest_run": "Our DFT code, r²SCAN+rVV10 relaxation (4 atoms, 500 k-points, spin-polarised, 5 steps): 46 s on 4 vCPUs (Intel Xeon)"}, {"method": "r²SCAN-L", "program": "VASP 6.6.1", "notes": ["In our tests this functional took one or more elements, which it isn't run on, to energies that seem too low by over 0.1 eV per atom. A compound could do the same."], "values": {"formation energy": -0.416}, "minus_measured": {"formation energy": -0.143}, "magnetic_order": "antiferromagnetic"}, {"method": "r²SCAN+rVV10, corrected for spin–orbit coupling", "program": "our DFT code", "structure_from": "r²SCAN+rVV10", "spin_orbit_shift_from": {"formation energy": "r²SCAN+rVV10+SOC in our DFT code"}, "values": {"formation energy": -0.255}, "minus_measured": {"formation energy": 0.018}, "vCPU_hours": 0.36, "longest_run": "Our DFT code, r²SCAN+rVV10+SOC single point with density of states (8 atoms, 5×5×5 k-mesh, 10×10×10 k-mesh for the density of states): 82 s on 16 vCPUs (Intel Xeon)"}, {"method": "r²SCAN, corrected for spin–orbit coupling", "program": "our DFT code", "structure_from": "r²SCAN", "spin_orbit_shift_from": {"formation energy": "r²SCAN+SOC in our DFT code"}, "values": {"formation energy": -0.289}, "minus_measured": {"formation energy": -0.016}, "vCPU_hours": 0.12, "longest_run": "Our DFT code, r²SCAN+SOC single point with density of states (8 atoms, 5×5×5 k-mesh, 10×10×10 k-mesh for the density of states): 27 s on 16 vCPUs (AMD EPYC)"}], "hybrid functionals": [{"method": "B3LYP", "program": "our DFT code", "notes": ["Elemental U has several states of the f electrons in B3LYP, and we haven't checked that the lowest is found. So a formation energy is less sure than usual."], "values": {"formation energy": -0.566}, "minus_measured": {"formation energy": -0.293}, "magnetic_order": "antiferromagnetic", "vCPU_hours": 2.6, "longest_run": "Our DFT code, B3LYP relaxation (8 atoms, 5×5×5 k-mesh, spin-polarised, 4 steps): 3.2 min on 16 vCPUs (Intel Xeon)"}, {"method": "HSE06", "program": "our DFT code", "notes": ["Elemental U has several states of the f electrons in HSE06, and we haven't checked that the lowest is found. So a formation energy is less sure than usual."], "values": {"formation energy": -0.475}, "minus_measured": {"formation energy": -0.202}, "magnetic_order": "antiferromagnetic", "vCPU_hours": 1.9, "longest_run": "Our DFT code, HSE06 relaxation (8 atoms, 5×5×5 k-mesh, spin-polarised, 4 steps): 2.1 min on 16 vCPUs (Intel Xeon)"}, {"method": "HSE06+D3", "program": "our DFT code", "notes": ["Elemental U has several states of the f electrons in HSE06+D3, and we haven't checked that the lowest is found. So a formation energy is less sure than usual."], "values": {"formation energy": -0.346}, "minus_measured": {"formation energy": -0.073}, "magnetic_order": "antiferromagnetic", "vCPU_hours": 1.9, "longest_run": "Our DFT code, HSE06+D3 relaxation (8 atoms, 5×5×5 k-mesh, spin-polarised, 5 steps): 99 s on 16 vCPUs (AMD EPYC)"}, {"method": "HSEsol", "program": "our DFT code", "notes": ["Elemental U has several states of the f electrons in HSEsol, and we haven't checked that the lowest is found. So a formation energy is less sure than usual."], "values": {"formation energy": -0.398}, "minus_measured": {"formation energy": -0.125}, "magnetic_order": "antiferromagnetic", "vCPU_hours": 1.8, "longest_run": "Our DFT code, HSEsol relaxation (8 atoms, 5×5×5 k-mesh, spin-polarised, 4 steps): 88 s on 16 vCPUs (AMD EPYC)"}, {"method": "PBE0", "program": "our DFT code", "notes": ["Elemental U has several states of the f electrons in PBE0, and we haven't checked that the lowest is found. So a formation energy is less sure than usual."], "values": {"formation energy": -0.523}, "minus_measured": {"formation energy": -0.25}, "magnetic_order": "antiferromagnetic", "vCPU_hours": 3.4, "longest_run": "Our DFT code, PBE0 relaxation (4 atoms, 250 k-points, spin-polarised, 4 steps): 6.0 min on 16 vCPUs (Intel Xeon)"}, {"method": "r²SCAN0", "program": "our DFT code", "notes": ["Elemental U has several states of the f electrons in r²SCAN0, and we haven't checked that the lowest is found. So a formation energy is less sure than usual."], "values": {"formation energy": -0.652}, "minus_measured": {"formation energy": -0.379}, "magnetic_order": "antiferromagnetic", "vCPU_hours": 2.2, "longest_run": "Our DFT code, r²SCAN0 relaxation (4 atoms, 250 k-points, spin-polarised, 4 steps): 2.0 min on 16 vCPUs (AMD EPYC)"}, {"method": "r²SCANh", "program": "our DFT code", "notes": ["Elemental U has several states of the f electrons in r²SCANh, and we haven't checked that the lowest is found. So a formation energy is less sure than usual."], "values": {"formation energy": -0.432}, "minus_measured": {"formation energy": -0.159}, "magnetic_order": "antiferromagnetic", "vCPU_hours": 1.8, "longest_run": "Our DFT code, r²SCANh relaxation (8 atoms, 5×5×5 k-mesh, spin-polarised, 4 steps): 2.2 min on 16 vCPUs (Intel Xeon)"}, {"method": "HSE06, corrected for spin–orbit coupling", "program": "our DFT code", "structure_from": "HSE06", "spin_orbit_shift_from": {"formation energy": "r²SCAN+SOC in our DFT code"}, "notes": ["Elemental U has several states of the f electrons in HSE06, and we haven't checked that the lowest is found. So a formation energy is less sure than usual."], "values": {"formation energy": -0.48}, "minus_measured": {"formation energy": -0.207}, "vCPU_hours": 0.45, "longest_run": "Our DFT code, r²SCAN+SOC single point with density of states (8 atoms, 5×5×5 k-mesh, 10×10×10 k-mesh for the density of states): 1.7 min on 16 vCPUs (Intel Xeon)"}], "the RPA": [{"method": "RPA", "program": "VASP 6.6.1", "structure_from": "r²SCAN", "magnetic_order_of_its_ground_state": "antiferromagnetic", "uncertainty_of_the_calculation": {"formation energy": 0.16}, "notes": ["In our tests VASP's RPA missed the measured formation enthalpies of seven relaxed compounds of Th, U, Np and Pu by 0.20 eV per atom on average, mostly by binding them too weakly, and r²SCAN by 0.07.", "In our two tests on magnetic alloys the RPA was no surer than r²SCAN: both came within 0.02 eV per atom of CoPt's measured formation enthalpy, and bound FePt about 0.1 too strongly.", "The RPA's orbitals, r²SCAN's and not PBEsol's, were chosen here partly because they matched measured energies and volumes slightly better, in tests that may have included this crystal."], "values": {"formation energy": -0.11}, "minus_measured": {"formation energy": 0.16}}]}, "without_a_value": [{"methods": ["OFR2 in VASP"], "why": "It gave no result. The electrons settled in another state when the bands were calculated."}, {"methods": ["r²SCAN in ABINIT"], "why": "Our set-up doesn't run it."}, {"methods": ["AFQMC on cohesion, on r²SCAN in our DFT code"], "why": "Our set-up doesn't run it: This set-up of AFQMC has no energy for a free atom of U."}, {"methods": ["diffusion Monte Carlo on cohesion, on r²SCAN in our DFT code"], "why": "Our set-up doesn't run it: This tool has no energy for a free atom of U."}]}